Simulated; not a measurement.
{"formula": "V5Si3", "space_group": "I4/mcm", "property": "formation and cohesive energy", "units": {"formation energy": "eV per atom", "cohesive energy": "eV per atom"}, "notes": ["A measured enthalpy of formation is usually for about 298 K, and from the elements in their standard states. It includes zero-point motion and the heat that the compound and its elements take up from 0 K, which a calculated formation energy leaves out.", "The measured volume is a single paper's, mostly at room temperature, and other papers' can differ from it by 1 or 2%.", "The starting structure is a measured one from the Crystallography Open Database, with 16 atoms in the primitive cell.", "Each ground state has the lowest of a few collinear magnetic orders, which needn't be the real crystal's.", "A method without structure_from relaxed the crystal itself. Its time sums all of its runs on this crystal, with any search of magnetic orders. A method with structure_from starts from that ground state, whose runs its time leaves out, and so does one with relaxed_again_from, which then relaxes the crystal by its own method. Runs on elements and free atoms, which many crystals share, are mostly left out too. Machines differ, so like runs' times can differ severalfold. K-points are counted before symmetry."], "measured": [{"quantity": "enthalpy of formation", "value": -0.612, "conditions": "give or take 0.021, taken here to be of the form with space group I4/mcm", "source": "quoted by Hou et al., Zeitschrift für Naturforschung A, 2016"}, {"quantity": "cohesive energy", "value": 5.71, "conditions": "as an enthalpy, which we made from the first enthalpy of formation above and the elements' measured enthalpies of atomisation at 298 K", "source": "for the elements, McBride et al., NASA Glenn Coefficients for Calculating Thermodynamic Properties of Individual Species, 2002; Cox et al., CODATA Key Values for Thermodynamics, 1989", "remark": "Vibrations, and the free atoms' spin–orbit coupling, usually put such a value below the cohesive energy that is calculated without them, most of all with light or with heavy elements."}], "calculated": {"learned potentials": [{"method": "MACE-MPA-0 (a learned potential that was trained on PBE), at its own relaxed structure and not DFT's", "program": "UPET 0.3.1; MACE 0.3.16; ASE 3.30", "values": {"formation energy": -0.576}, "minus_measured": {"formation energy": 0.036}, "vCPU_hours": 0.28, "longest_run": "The learned potentials MACE-MPA-0, PET-MAD, PET-OMat and PET-OMATPES, relaxation in each (16 atoms): 38 s on 4 vCPUs (Intel Xeon)", "time_is_shared_with": ["PET-OMATPES", "PET-OMat"]}, {"method": "PET-OMat (a learned potential that was trained on PBE), at its own relaxed structure and not DFT's", "program": "UPET 0.3.1; MACE 0.3.16; ASE 3.30", "values": {"formation energy": -0.588}, "minus_measured": {"formation energy": 0.024}, "vCPU_hours": 0.28, "longest_run": "The learned potentials MACE-MPA-0, PET-MAD, PET-OMat and PET-OMATPES, relaxation in each (16 atoms): 38 s on 4 vCPUs (Intel Xeon)", "time_is_shared_with": ["PET-OMATPES", "MACE-MPA-0"]}, {"method": "PET-OMATPES (a learned potential that was trained on r²SCAN), at its own relaxed structure and not DFT's", "program": "UPET 0.3.1; MACE 0.3.16; ASE 3.30", "values": {"formation energy": -0.62}, "minus_measured": {"formation energy": -0.008}, "vCPU_hours": 0.28, "longest_run": "The learned potentials MACE-MPA-0, PET-MAD, PET-OMat and PET-OMATPES, relaxation in each (16 atoms): 38 s on 4 vCPUs (Intel Xeon)", "time_is_shared_with": ["PET-OMat", "MACE-MPA-0"]}], "the local density approximation": [{"method": "LDA", "program": "our DFT code", "notes": ["Its PAW files were made for PBE, and in tests two programs' LDA formation energies typically differed by 0.01 eV per atom, and by 0.02 in oxides."], "values": {"formation energy": -0.632}, "minus_measured": {"formation energy": -0.02}, "volume_above_measured_percent": -6.5, "magnetic_order": "none", "vCPU_hours": 0.35, "longest_run": "Our DFT code, LDA single point (32 atoms, 80 k-points, spin-polarised, light settings): 50 s on 4 vCPUs (Intel Xeon)"}], "GGAs": [{"method": "AM05", "program": "VASP 6.6.1", "values": {"formation energy": -0.676}, "minus_measured": {"formation energy": -0.064}, "volume_above_measured_percent": -4.5, "magnetic_order": "none"}, {"method": "BLYP", "program": "our DFT code", "values": {"formation energy": -0.379}, "minus_measured": {"formation energy": 0.233}, "volume_above_measured_percent": 2.4, "magnetic_order": "none", "vCPU_hours": 0.46, "longest_run": "Our DFT code, BLYP single point (32 atoms, 80 k-points, spin-polarised, light settings): 63 s on 4 vCPUs (Intel Xeon)"}, {"method": "PBE", "program": "VASP 6.6.1", "values": {"formation energy": -0.587}, "minus_measured": {"formation energy": 0.025}, "volume_above_measured_percent": -1.2, "magnetic_order": "none"}, {"method": "PBE", "program": "our DFT code", "values": {"formation energy": -0.587}, "minus_measured": {"formation energy": 0.025}, "volume_above_measured_percent": -1.3, "magnetic_order": "none", "vCPU_hours": 0.32, "longest_run": "Our DFT code, PBE single point (32 atoms, 80 k-points, spin-polarised, light settings): 33 s on 4 vCPUs (AMD EPYC)"}, {"method": "PBEsol", "program": "our DFT code", "values": {"formation energy": -0.642}, "minus_measured": {"formation energy": -0.03}, "volume_above_measured_percent": -4.2, "magnetic_order": "none", "vCPU_hours": 0.37, "longest_run": "Our DFT code, PBEsol single point (16 atoms, 160 k-points, spin-polarised, light settings): 34 s on 4 vCPUs (Intel Xeon)"}, {"method": "PBEsol", "program": "VASP 6.6.1", "values": {"formation energy": -0.642}, "minus_measured": {"formation energy": -0.03}, "volume_above_measured_percent": -4.0, "magnetic_order": "none"}, {"method": "revPBE", "program": "our DFT code", "values": {"formation energy": -0.574}, "minus_measured": {"formation energy": 0.038}, "volume_above_measured_percent": 0.1, "magnetic_order": "none", "vCPU_hours": 0.38, "longest_run": "Our DFT code, revPBE single point (32 atoms, 80 k-points, spin-polarised, light settings): 49 s on 4 vCPUs (Intel Xeon)"}, {"method": "RPBE", "program": "our DFT code", "values": {"formation energy": -0.569}, "minus_measured": {"formation energy": 0.043}, "volume_above_measured_percent": 0.7, "magnetic_order": "none", "vCPU_hours": 0.35, "longest_run": "Our DFT code, RPBE single point (16 atoms, 160 k-points, spin-polarised, light settings): 33 s on 4 vCPUs (Intel Xeon)"}], "GGAs with dispersion forces": [{"method": "BEEF-vdW", "program": "VASP 6.6.1", "values": {"formation energy": -0.579}, "minus_measured": {"formation energy": 0.033}, "volume_above_measured_percent": -1.4, "magnetic_order": "none"}, {"method": "optB86b-vdW", "program": "VASP 6.6.1", "values": {"formation energy": -0.573}, "minus_measured": {"formation energy": 0.039}, "volume_above_measured_percent": -2.5, "magnetic_order": "none"}, {"method": "optB88-vdW", "program": "VASP 6.6.1", "values": {"formation energy": -0.499}, "minus_measured": {"formation energy": 0.113}, "volume_above_measured_percent": -1.2, "magnetic_order": "none"}, {"method": "PBE+D3", "program": "our DFT code", "values": {"formation energy": -0.659}, "minus_measured": {"formation energy": -0.047}, "volume_above_measured_percent": -5.2, "magnetic_order": "none", "vCPU_hours": 0.56, "longest_run": "Our DFT code, PBE+D3 single point (32 atoms, 80 k-points, spin-polarised, light settings): 70 s on 4 vCPUs (Intel Xeon)"}, {"method": "rev-vdW-DF2", "program": "VASP 6.6.1", "values": {"formation energy": -0.568}, "minus_measured": {"formation energy": 0.044}, "volume_above_measured_percent": -2.4, "magnetic_order": "none"}, {"method": "revPBE+D3", "program": "our DFT code", "values": {"formation energy": -0.719}, "minus_measured": {"formation energy": -0.107}, "volume_above_measured_percent": -7.4, "magnetic_order": "none", "vCPU_hours": 0.41, "longest_run": "Our DFT code, revPBE+D3 relaxation (16 atoms, 180 k-points, 6 steps): 35 s on 4 vCPUs (Intel Xeon)"}, {"method": "rVV10", "program": "VASP 6.6.1", "values": {"formation energy": -0.502}, "minus_measured": {"formation energy": 0.11}, "volume_above_measured_percent": -0.6, "magnetic_order": "none"}, {"method": "vdW-DF-cx", "program": "VASP 6.6.1", "values": {"formation energy": -0.608}, "minus_measured": {"formation energy": 0.004}, "volume_above_measured_percent": -3.4, "magnetic_order": "none"}, {"method": "vdW-DF2", "program": "VASP 6.6.1", "values": {"formation energy": -0.327}, "minus_measured": {"formation energy": 0.285}, "volume_above_measured_percent": 3.3, "magnetic_order": "none"}, {"method": "vdW-DF3-opt2", "program": "VASP 6.6.1", "values": {"formation energy": -0.573}, "minus_measured": {"formation energy": 0.039}, "volume_above_measured_percent": -2.7, "magnetic_order": "none"}, {"method": "BEEF-vdW, with its ensemble's spread", "program": "VASP 6.6.1", "relaxed_again_from": "r²SCAN", "uncertainty_of_the_calculation": {"formation energy": 0.17}, "values": {"formation energy": -0.579}, "minus_measured": {"formation energy": 0.033}}], "meta-GGAs": [{"method": "LAK", "program": "VASP 6.6.1", "values": {"formation energy": -0.561}, "minus_measured": {"formation energy": 0.051}, "volume_above_measured_percent": 0.5, "magnetic_order": "antiferromagnetic", "notes_on_the_results": {"notes": ["Its formation energy is from bcc V (space group Im-3m, antiferromagnetic in LAK, unlike the real metal) and Si (space group Fd-3m)."]}}, {"method": "MS2", "program": "VASP 6.6.1", "values": {"formation energy": -0.53}, "minus_measured": {"formation energy": 0.082}, "volume_above_measured_percent": -3.2, "magnetic_order": "none"}, {"method": "OFR2", "program": "VASP 6.6.1", "notes": ["In our tests this functional took one or more elements, which it isn't run on, to energies that seem too low by over 0.1 eV per atom. A compound could do the same."], "values": {"formation energy": -0.581}, "minus_measured": {"formation energy": 0.031}, "volume_above_measured_percent": -3.7, "magnetic_order": "none"}, {"method": "revTPSS", "program": "VASP 6.6.1", "notes": ["In our tests this functional took one or more elements, which it isn't run on, to energies that seem too low by over 0.1 eV per atom. A compound could do the same."], "values": {"formation energy": -0.681}, "minus_measured": {"formation energy": -0.069}, "volume_above_measured_percent": -3.7, "magnetic_order": "none"}, {"method": "r²SCAN", "program": "our DFT code", "values": {"formation energy": -0.622, "cohesive energy": 5.29}, "minus_measured": {"formation energy": -0.01, "cohesive energy": -0.42}, "volume_above_measured_percent": -2.9, "magnetic_order": "none", "vCPU_hours": 0.6, "longest_run": "Our DFT code, r²SCAN single point (16 atoms, 160 k-points, spin-polarised, light settings): 70 s on 4 vCPUs (Intel Xeon Platinum 8259CL)"}, {"method": "r²SCAN", "program": "VASP 6.6.1", "values": {"formation energy": -0.621, "cohesive energy": 5.28}, "minus_measured": {"formation energy": -0.009, "cohesive energy": -0.43}, "volume_above_measured_percent": -2.9, "magnetic_order": "none"}, {"method": "r²SCAN", "program": "ABINIT 10.8.3", "values": {"formation energy": -0.615}, "minus_measured": {"formation energy": -0.003}, "volume_above_measured_percent": -2.6, "magnetic_order": "none"}, {"method": "r²SCAN+D3", "program": "our DFT code", "values": {"formation energy": -0.658}, "minus_measured": {"formation energy": -0.046}, "volume_above_measured_percent": -4.6, "magnetic_order": "none", "vCPU_hours": 0.63, "longest_run": "Our DFT code, r²SCAN+D3 relaxation (16 atoms, 180 k-points, 5 steps): 27 s on 16 vCPUs (Intel Xeon)"}, {"method": "r²SCAN+D4", "program": "our DFT code", "values": {"formation energy": -0.65}, "minus_measured": {"formation energy": -0.038}, "volume_above_measured_percent": -3.6, "magnetic_order": "none", "vCPU_hours": 0.7, "longest_run": "Our DFT code, r²SCAN+D4 single point (16 atoms, 160 k-points, spin-polarised, light settings): 22 s on 16 vCPUs (Intel Xeon)"}, {"method": "r²SCAN+rVV10", "program": "our DFT code", "values": {"formation energy": -0.637, "cohesive energy": 5.53}, "minus_measured": {"formation energy": -0.025, "cohesive energy": -0.18}, "volume_above_measured_percent": -3.4, "magnetic_order": "none", "vCPU_hours": 0.63, "longest_run": "Our DFT code, r²SCAN+rVV10 single point (32 atoms, 80 k-points, spin-polarised, light settings): 16 s on 16 vCPUs (AMD EPYC)"}, {"method": "r²SCAN-L", "program": "VASP 6.6.1", "notes": ["In our tests this functional took one or more elements, which it isn't run on, to energies that seem too low by over 0.1 eV per atom. A compound could do the same."], "values": {"formation energy": -0.542}, "minus_measured": {"formation energy": 0.07}, "volume_above_measured_percent": -2.5, "magnetic_order": "none"}, {"method": "SCAN", "program": "VASP 6.6.1", "values": {"formation energy": -0.594}, "minus_measured": {"formation energy": 0.018}, "volume_above_measured_percent": -2.8, "magnetic_order": "antiferromagnetic, undecided", "notes_on_the_results": {"notes": ["Its formation energy is from bcc V (space group Im-3m, ferromagnetic in SCAN, unlike the real metal) and Si (space group Fd-3m)."]}}], "hybrid functionals": [{"method": "HSE06", "program": "our DFT code", "values": {"formation energy": -0.667}, "minus_measured": {"formation energy": -0.055}, "volume_above_measured_percent": -4.4, "magnetic_order": "none", "vCPU_hours": 5.1, "longest_run": "Our DFT code, HSE06 single point (16 atoms, 81 k-points, spin-polarised): 10 min on 16 vCPUs (Intel Xeon)", "notes_on_the_results": {"notes": ["Its formation energy is from bcc V (space group Im-3m, ferromagnetic in the lowest state that our search found in HSE06, unlike the real metal; the moments lower it by about 35 meV per atom) and Si (space group Fd-3m)."]}}, {"method": "HSE06+D3", "program": "our DFT code", "values": {"formation energy": -0.765}, "minus_measured": {"formation energy": -0.153}, "volume_above_measured_percent": -8.9, "magnetic_order": "none", "vCPU_hours": 3.6, "longest_run": "Our DFT code, HSE06+D3 single point (16 atoms, 81 k-points, spin-polarised): 5.1 min on 16 vCPUs (AMD EPYC)", "notes_on_the_results": {"notes": ["Its formation energy is from bcc V (space group Im-3m, ferromagnetic in the lowest state that our search found in HSE06+D3, unlike the real metal; the moments lower it by about 35 meV per atom) and Si (space group Fd-3m)."]}}, {"method": "HSEsol", "program": "our DFT code", "values": {"formation energy": -0.708}, "minus_measured": {"formation energy": -0.096}, "volume_above_measured_percent": -6.3, "magnetic_order": "none", "vCPU_hours": 4.5, "longest_run": "Our DFT code, HSEsol single point (16 atoms, 81 k-points, spin-polarised): 5.8 min on 16 vCPUs (AMD EPYC)", "notes_on_the_results": {"notes": ["Its formation energy is from bcc V (space group Im-3m, ferromagnetic in the lowest state that our search found in HSEsol, unlike the real metal) and Si (space group Fd-3m)."]}}, {"method": "PBE0", "program": "our DFT code", "values": {"formation energy": -0.687}, "minus_measured": {"formation energy": -0.075}, "volume_above_measured_percent": -4.6, "magnetic_order": "none", "vCPU_hours": 7.7, "longest_run": "Our DFT code, PBE0 single point (16 atoms, 81 k-points, spin-polarised): 20 min on 16 vCPUs (AMD EPYC)", "notes_on_the_results": {"notes": ["Its formation energy is from bcc V (space group Im-3m, ferromagnetic in the lowest state that our search found in PBE0, unlike the real metal) and Si (space group Fd-3m)."]}}, {"method": "r²SCAN0", "program": "our DFT code", "values": {"formation energy": -0.683}, "minus_measured": {"formation energy": -0.071}, "volume_above_measured_percent": -5.4, "magnetic_order": "none", "vCPU_hours": 4.4, "longest_run": "Our DFT code, r²SCAN0 single point (16 atoms, 81 k-points, spin-polarised): 7.6 min on 16 vCPUs (AMD EPYC)", "notes_on_the_results": {"notes": ["Its formation energy is from bcc V (space group Im-3m, ferromagnetic in the lowest state that our search found in r²SCAN0, unlike the real metal) and Si (space group Fd-3m)."]}}], "the RPA": [{"method": "RPA", "program": "VASP 6.6.1", "structure_from": "r²SCAN", "uncertainty_of_the_calculation": {"formation energy": 0.03}, "notes": ["The RPA's orbitals, r²SCAN's and not PBEsol's, were chosen here partly because they matched measured energies and volumes slightly better, in tests that may have included this crystal."], "values": {"formation energy": -0.56}, "minus_measured": {"formation energy": 0.05}}]}, "without_a_value": [{"methods": ["PBE+U in our DFT code"], "why": "Our set-up doesn't run it: PBE+U's Hubbard U and elements' energies were fitted to oxides, and don't hold in an alloy."}, {"methods": ["AFQMC on cohesion, on r²SCAN in our DFT code"], "why": "Our set-up doesn't run it: As it's set up here, AFQMC walks closed shells at one k-point, so it takes only an insulator without moments, and this crystal isn't one."}, {"methods": ["diffusion Monte Carlo on cohesion, on r²SCAN in our DFT code"], "why": "Our set-up doesn't run it: As it's set up here, diffusion Monte Carlo takes only an insulator without moments, and this crystal isn't one."}]}